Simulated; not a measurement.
{"formula": "KEuSiS4", "space_group": "P2_1", "property": "cell", "units": {"volume": "Å³ per atom", "a": "Å", "b": "Å", "c": "Å", "β": "degrees"}, "notes": ["The measured volume is a single paper's, mostly at room temperature, and other papers' can differ from it by 1 or 2%.", "A calculated cell leaves out zero-point and thermal expansion, unless its method names them.", "The starting structure is a measured one from the Crystallography Open Database, with 14 atoms in the primitive cell.", "Each ground state has the lowest of a few collinear magnetic orders, which needn't be the real crystal's.", "The measured cell has been carried to the calculated one's setting, which needn't be its paper's.", "A method without structure_from relaxed the crystal itself. Its time sums all of its runs on this crystal, with any search of magnetic orders. A method with structure_from starts from that ground state, whose runs its time leaves out, and so does one with relaxed_again_from, which then relaxes the crystal by its own method. Runs on elements and free atoms, which many crystals share, are mostly left out too. Machines differ, so like runs' times can differ severalfold. K-points are counted before symmetry."], "notes_on_several_methods": [{"methods": ["LDA", "AM05", "BLYP", "PBE", "PBEsol", "revPBE", "RPBE", "BEEF-vdW", "optB86b-vdW", "optB88-vdW", "PBE+D3", "rev-vdW-DF2", "revPBE+D3", "rVV10", "vdW-DF-cx", "vdW-DF2", "vdW-DF3-opt2", "LAK", "r²SCAN", "r²SCAN+D3", "r²SCAN+D4", "r²SCAN+rVV10"], "note": "The ground state's runs didn't search the filling of the open d or f shell, so a state of lower energy, perhaps with a gap, may have been missed."}], "measured": [{"quantity": "volume", "value": 24.64, "conditions": "at 170 K", "source": "Evenson and Dorhout, Inorganic Chemistry, 2001; COD 4319634"}, {"quantity": "a", "value": 6.426, "conditions": "at 170 K", "source": "Evenson and Dorhout, Inorganic Chemistry, 2001; COD 4319634"}, {"quantity": "b", "value": 6.582, "conditions": "at 170 K", "source": "Evenson and Dorhout, Inorganic Chemistry, 2001; COD 4319634"}, {"quantity": "c", "value": 8.566, "conditions": "at 170 K", "source": "Evenson and Dorhout, Inorganic Chemistry, 2001; COD 4319634"}, {"quantity": "β", "value": 107.83, "conditions": "at 170 K", "source": "Evenson and Dorhout, Inorganic Chemistry, 2001; COD 4319634"}], "calculated": {"the local density approximation": [{"method": "LDA", "program": "our DFT code", "values": {"volume": 22.75}, "minus_measured": {"volume": -1.89}, "volume_above_measured_percent": -7.7, "magnetic_order": "antiferromagnetic, undecided", "vCPU_hours": 5.5, "longest_run": "Our DFT code, LDA single point with band energies (28 atoms, 140 k-points, bands at 131 k-points, spin-polarised): 3.1 min on 16 vCPUs (Intel Xeon)", "notes_on_the_results": {"notes": ["Its relaxed structure has space group P2_1/m."]}}], "GGAs": [{"method": "AM05", "program": "VASP 6.6.1", "values": {"volume": 25.61, "a": 6.521, "b": 6.591, "c": 8.741, "β": 107.33}, "minus_measured": {"volume": 0.97, "a": 0.095, "b": 0.009, "c": 0.175, "β": -0.5}, "volume_above_measured_percent": 4.0, "magnetic_order": "ferromagnetic, undecided"}, {"method": "BLYP", "program": "our DFT code", "values": {"volume": 28.71, "a": 6.799, "b": 6.936, "c": 8.86, "β": 105.88}, "minus_measured": {"volume": 4.07, "a": 0.373, "b": 0.354, "c": 0.294, "β": -1.95}, "volume_above_measured_percent": 16.5, "magnetic_order": "ferromagnetic, undecided", "vCPU_hours": 4.8, "longest_run": "Our DFT code, BLYP single point (28 atoms, 120 k-points, spin-polarised): 3.2 min on 16 vCPUs (Intel Xeon)"}, {"method": "PBE", "program": "VASP 6.6.1", "values": {"volume": 26.58, "a": 6.62, "b": 6.72, "c": 8.751, "β": 107.12}, "minus_measured": {"volume": 1.94, "a": 0.194, "b": 0.138, "c": 0.185, "β": -0.71}, "volume_above_measured_percent": 7.9, "magnetic_order": "ferromagnetic, undecided"}, {"method": "PBE", "program": "our DFT code", "values": {"volume": 26.58, "a": 6.625, "b": 6.705, "c": 8.766, "β": 107.12}, "minus_measured": {"volume": 1.94, "a": 0.199, "b": 0.123, "c": 0.2, "β": -0.71}, "volume_above_measured_percent": 7.9, "magnetic_order": "ferromagnetic, undecided", "vCPU_hours": 3.8, "longest_run": "Our DFT code, PBE single point (28 atoms, 48 k-points, spin-polarised, light settings): 1.9 min on 16 vCPUs (Intel Xeon)"}, {"method": "PBEsol", "program": "our DFT code", "notes": ["PBEsol puts Eu's filled 4f levels too high, which narrows the gap of a compound of divalent Eu or closes it, and its volume can be 10% too small."], "values": {"volume": 24.66, "a": 6.474, "b": 6.495, "c": 8.626, "β": 107.83}, "minus_measured": {"volume": 0.02, "a": 0.048, "b": -0.087, "c": 0.06, "β": 0.0}, "volume_above_measured_percent": 0.1, "magnetic_order": "ferromagnetic, undecided", "vCPU_hours": 2.9, "longest_run": "Our DFT code, PBEsol single point (28 atoms, 140 k-points, spin-polarised): 2.8 min on 16 vCPUs (Intel Xeon)"}, {"method": "PBEsol", "program": "VASP 6.6.1", "values": {"volume": 24.62, "a": 6.46, "b": 6.489, "c": 8.636, "β": 107.81}, "minus_measured": {"volume": -0.02, "a": 0.034, "b": -0.093, "c": 0.07, "β": -0.02}, "volume_above_measured_percent": -0.1, "magnetic_order": "ferromagnetic, undecided"}, {"method": "revPBE", "program": "our DFT code", "values": {"volume": 28.31, "a": 6.725, "b": 6.867, "c": 8.949, "β": 106.44}, "minus_measured": {"volume": 3.67, "a": 0.299, "b": 0.285, "c": 0.383, "β": -1.39}, "volume_above_measured_percent": 14.9, "magnetic_order": "ferromagnetic, undecided", "vCPU_hours": 3.9, "longest_run": "Our DFT code, revPBE single point with band energies (14 atoms, 240 k-points, bands at 182 k-points, spin-polarised): 3.1 min on 16 vCPUs (Intel Xeon)"}, {"method": "RPBE", "program": "our DFT code", "values": {"volume": 28.7, "a": 6.751, "b": 6.915, "c": 8.97, "β": 106.36}, "minus_measured": {"volume": 4.06, "a": 0.325, "b": 0.333, "c": 0.404, "β": -1.47}, "volume_above_measured_percent": 16.5, "magnetic_order": "ferromagnetic, undecided", "vCPU_hours": 3.8, "longest_run": "Our DFT code, RPBE relaxation (14 atoms, 120 k-points, spin-polarised, 7 steps): 2.2 min on 16 vCPUs (Intel Xeon)"}], "GGAs with dispersion forces": [{"method": "BEEF-vdW", "program": "VASP 6.6.1", "values": {"volume": 26.92, "a": 6.689, "b": 6.757, "c": 8.74, "β": 107.39}, "minus_measured": {"volume": 2.28, "a": 0.263, "b": 0.175, "c": 0.174, "β": -0.44}, "volume_above_measured_percent": 9.3, "magnetic_order": "ferromagnetic, undecided"}, {"method": "optB86b-vdW", "program": "VASP 6.6.1", "values": {"volume": 24.69, "a": 6.512, "b": 6.506, "c": 8.59, "β": 108.2}, "minus_measured": {"volume": 0.05, "a": 0.086, "b": -0.076, "c": 0.024, "β": 0.37}, "volume_above_measured_percent": 0.2, "magnetic_order": "ferromagnetic, undecided"}, {"method": "optB88-vdW", "program": "VASP 6.6.1", "values": {"volume": 25.06, "a": 6.556, "b": 6.569, "c": 8.567, "β": 108.04}, "minus_measured": {"volume": 0.42, "a": 0.13, "b": -0.013, "c": 0.001, "β": 0.21}, "volume_above_measured_percent": 1.7, "magnetic_order": "ferromagnetic, undecided"}, {"method": "PBE+D3", "program": "our DFT code", "values": {"volume": 24.44, "a": 6.478, "b": 6.488, "c": 8.579, "β": 108.39}, "minus_measured": {"volume": -0.2, "a": 0.052, "b": -0.094, "c": 0.013, "β": 0.56}, "volume_above_measured_percent": -0.8, "magnetic_order": "ferromagnetic, undecided", "vCPU_hours": 3.3, "longest_run": "Our DFT code, PBE+D3 relaxation (14 atoms, 120 k-points, spin-polarised, 7 steps): 82 s on 16 vCPUs (Intel Xeon)"}, {"method": "rev-vdW-DF2", "program": "VASP 6.6.1", "values": {"volume": 24.83, "a": 6.522, "b": 6.522, "c": 8.595, "β": 108.04}, "minus_measured": {"volume": 0.19, "a": 0.096, "b": -0.06, "c": 0.029, "β": 0.21}, "volume_above_measured_percent": 0.8, "magnetic_order": "ferromagnetic, undecided"}, {"method": "revPBE+D3", "program": "our DFT code", "values": {"volume": 24.05, "a": 6.429, "b": 6.423, "c": 8.627, "β": 109.07}, "minus_measured": {"volume": -0.59, "a": 0.003, "b": -0.159, "c": 0.061, "β": 1.24}, "volume_above_measured_percent": -2.4, "magnetic_order": "ferromagnetic, undecided", "vCPU_hours": 13, "longest_run": "Our DFT code, revPBE+D3 relaxation (56 atoms, 36 k-points, spin-polarised, 7 steps): 21 min on 16 vCPUs (Intel Xeon)"}, {"method": "rVV10", "program": "VASP 6.6.1", "values": {"volume": 25.29, "a": 6.591, "b": 6.619, "c": 8.535, "β": 108.07}, "minus_measured": {"volume": 0.65, "a": 0.165, "b": 0.037, "c": -0.031, "β": 0.24}, "volume_above_measured_percent": 2.6, "magnetic_order": "ferromagnetic, undecided"}, {"method": "vdW-DF-cx", "program": "VASP 6.6.1", "values": {"volume": 24.62, "a": 6.479, "b": 6.478, "c": 8.65, "β": 108.33}, "minus_measured": {"volume": -0.02, "a": 0.053, "b": -0.104, "c": 0.084, "β": 0.5}, "volume_above_measured_percent": -0.1, "magnetic_order": "ferromagnetic, undecided"}, {"method": "vdW-DF2", "program": "VASP 6.6.1", "values": {"volume": 27.25, "a": 6.776, "b": 6.831, "c": 8.638, "β": 107.46}, "minus_measured": {"volume": 2.61, "a": 0.35, "b": 0.249, "c": 0.072, "β": -0.37}, "volume_above_measured_percent": 10.6, "magnetic_order": "ferromagnetic, undecided"}, {"method": "vdW-DF3-opt2", "program": "VASP 6.6.1", "values": {"volume": 24.55, "a": 6.508, "b": 6.488, "c": 8.56, "β": 108.05}, "minus_measured": {"volume": -0.09, "a": 0.082, "b": -0.094, "c": -0.006, "β": 0.22}, "volume_above_measured_percent": -0.4, "magnetic_order": "ferromagnetic, undecided"}], "meta-GGAs": [{"method": "LAK", "program": "VASP 6.6.1", "values": {"volume": 25.95, "a": 6.626, "b": 6.774, "c": 8.474, "β": 107.23}, "minus_measured": {"volume": 1.31, "a": 0.2, "b": 0.192, "c": -0.092, "β": -0.6}, "volume_above_measured_percent": 5.3, "magnetic_order": "ferromagnetic, undecided"}, {"method": "r²SCAN", "program": "our DFT code", "notes": ["r²SCAN puts Eu's filled 4f levels too high, which narrows the gap of a compound of divalent Eu or closes it, and its volume can be 5% too small. It also binds trivalent Eu too weakly, by about 0.6 eV for each Eu atom beyond its usual error, in our test against measurement."], "values": {"volume": 25.85, "a": 6.569, "b": 6.721, "c": 8.583, "β": 107.27}, "minus_measured": {"volume": 1.21, "a": 0.143, "b": 0.139, "c": 0.017, "β": -0.56}, "volume_above_measured_percent": 4.9, "magnetic_order": "ferromagnetic, undecided", "vCPU_hours": 2.9, "longest_run": "Our DFT code, r²SCAN single point with band energies (14 atoms, 240 k-points, bands at 193 k-points, spin-polarised): 86 s on 16 vCPUs (AMD EPYC)"}, {"method": "r²SCAN", "program": "VASP 6.6.1", "notes": ["r²SCAN puts Eu's filled 4f levels too high, which narrows the gap of a compound of divalent Eu or closes it, and its volume can be 5% too small. It also binds trivalent Eu too weakly, by about 0.6 eV for each Eu atom beyond its usual error, in our test against measurement."], "values": {"volume": 25.81, "a": 6.574, "b": 6.713, "c": 8.575, "β": 107.3}, "minus_measured": {"volume": 1.17, "a": 0.148, "b": 0.131, "c": 0.009, "β": -0.53}, "volume_above_measured_percent": 4.8, "magnetic_order": "ferromagnetic, undecided"}, {"method": "r²SCAN+D3", "program": "our DFT code", "notes": ["r²SCAN can make the volume of a compound of divalent Eu 5% too small. It also binds trivalent Eu too weakly, by about 0.6 eV for each Eu atom beyond its usual error, in our test against measurement."], "values": {"volume": 24.91, "a": 6.516, "b": 6.639, "c": 8.465, "β": 107.73}, "minus_measured": {"volume": 0.27, "a": 0.09, "b": 0.057, "c": -0.101, "β": -0.1}, "volume_above_measured_percent": 1.1, "magnetic_order": "ferromagnetic, undecided", "vCPU_hours": 3.5, "longest_run": "Our DFT code, r²SCAN+D3 single point with band energies (14 atoms, 240 k-points, bands at 29 k-points, spin-polarised): 2.1 min on 16 vCPUs (Intel Xeon)"}, {"method": "r²SCAN+D4", "program": "our DFT code", "notes": ["r²SCAN can make the volume of a compound of divalent Eu 5% too small. It also binds trivalent Eu too weakly, by about 0.6 eV for each Eu atom beyond its usual error, in our test against measurement."], "values": {"volume": 25.24, "a": 6.533, "b": 6.67, "c": 8.507, "β": 107.56}, "minus_measured": {"volume": 0.6, "a": 0.107, "b": 0.088, "c": -0.059, "β": -0.27}, "volume_above_measured_percent": 2.5, "magnetic_order": "ferromagnetic, undecided", "vCPU_hours": 3.6, "longest_run": "Our DFT code, r²SCAN+D4 relaxation (14 atoms, 120 k-points, spin-polarised, 6 steps): 3.6 min on 16 vCPUs (Intel Xeon)"}, {"method": "r²SCAN+rVV10", "program": "our DFT code", "notes": ["r²SCAN can make the volume of a compound of divalent Eu 5% too small. It also binds trivalent Eu too weakly, by about 0.6 eV for each Eu atom beyond its usual error, in our test against measurement."], "values": {"volume": 24.97, "a": 6.516, "b": 6.641, "c": 8.482, "β": 107.75}, "minus_measured": {"volume": 0.33, "a": 0.09, "b": 0.059, "c": -0.084, "β": -0.08}, "volume_above_measured_percent": 1.4, "magnetic_order": "ferromagnetic, undecided", "vCPU_hours": 4.6, "longest_run": "Our DFT code, r²SCAN+rVV10 relaxation (14 atoms, 120 k-points, spin-polarised, 6 steps): 3.7 min on 16 vCPUs (Intel Xeon)"}], "hybrid functionals": [{"method": "B3LYP", "program": "our DFT code", "values": {"volume": 27.5, "a": 6.682, "b": 6.84, "c": 8.763, "β": 105.99}, "minus_measured": {"volume": 2.86, "a": 0.256, "b": 0.258, "c": 0.197, "β": -1.84}, "volume_above_measured_percent": 11.6, "magnetic_order": "ferromagnetic, undecided", "vCPU_hours": 167, "longest_run": "Our DFT code, B3LYP single point (28 atoms, 24 k-points, spin-polarised): 62 min on 32 vCPUs (Intel Xeon)"}, {"method": "HSE06", "program": "our DFT code", "values": {"volume": 25.92, "a": 6.535, "b": 6.688, "c": 8.675, "β": 106.87}, "minus_measured": {"volume": 1.28, "a": 0.109, "b": 0.106, "c": 0.109, "β": -0.96}, "volume_above_measured_percent": 5.2, "magnetic_order": "ferromagnetic, undecided", "vCPU_hours": 170, "longest_run": "Our DFT code, HSE06 single point (28 atoms, 24 k-points, spin-polarised): 77 min on 32 vCPUs (Intel Xeon)"}, {"method": "HSE06+D3", "program": "our DFT code", "values": {"volume": 23.63, "a": 6.387, "b": 6.512, "c": 8.37, "β": 108.11}, "minus_measured": {"volume": -1.01, "a": -0.039, "b": -0.07, "c": -0.196, "β": 0.28}, "volume_above_measured_percent": -4.1, "magnetic_order": "ferromagnetic, undecided", "vCPU_hours": 176, "longest_run": "Our DFT code, HSE06+D3 single point (28 atoms, 24 k-points, spin-polarised): 80 min on 32 vCPUs (Intel Xeon)"}, {"method": "HSEsol", "program": "our DFT code", "values": {"volume": 24.78, "a": 6.449, "b": 6.59, "c": 8.543, "β": 107.19}, "minus_measured": {"volume": 0.14, "a": 0.023, "b": 0.008, "c": -0.023, "β": -0.64}, "volume_above_measured_percent": 0.6, "magnetic_order": "ferromagnetic, undecided", "vCPU_hours": 719, "longest_run": "Our DFT code, HSEsol relaxation (28 atoms, 24 k-points, spin-polarised, 7 steps): 4.2 h on 32 vCPUs (Intel Xeon)"}, {"method": "PBE0", "program": "our DFT code", "values": {"volume": 25.85, "a": 6.528, "b": 6.682, "c": 8.672, "β": 106.88}, "minus_measured": {"volume": 1.21, "a": 0.102, "b": 0.1, "c": 0.106, "β": -0.95}, "volume_above_measured_percent": 4.9, "magnetic_order": "ferromagnetic, undecided", "vCPU_hours": 183, "longest_run": "Our DFT code, PBE0 single point (28 atoms, 24 k-points, spin-polarised): 85 min on 32 vCPUs (Intel Xeon)"}, {"method": "r²SCAN0", "program": "our DFT code", "values": {"volume": 25.35, "a": 6.495, "b": 6.653, "c": 8.596, "β": 107.17}, "minus_measured": {"volume": 0.71, "a": 0.069, "b": 0.071, "c": 0.03, "β": -0.66}, "volume_above_measured_percent": 2.9, "magnetic_order": "ferromagnetic, undecided", "vCPU_hours": 184, "longest_run": "Our DFT code, r²SCAN0 single point (28 atoms, 24 k-points, spin-polarised): 71 min on 32 vCPUs (Intel Xeon)"}, {"method": "r²SCANh", "program": "our DFT code", "values": {"volume": 25.68, "a": 6.539, "b": 6.702, "c": 8.591, "β": 107.25}, "minus_measured": {"volume": 1.04, "a": 0.113, "b": 0.12, "c": 0.025, "β": -0.58}, "volume_above_measured_percent": 4.2, "magnetic_order": "ferromagnetic, undecided", "vCPU_hours": 127, "longest_run": "Our DFT code, r²SCANh single point (28 atoms, 24 k-points, spin-polarised): 49 min on 32 vCPUs (Intel Xeon)"}]}, "without_a_value": [{"methods": ["r²SCAN in ABINIT"], "why": "It gave no result. It was stopped before it finished."}, {"methods": ["SCAN in VASP"], "why": "Our set-up doesn't run it."}, {"methods": ["revTPSS in VASP"], "why": "Our set-up doesn't run it."}, {"methods": ["MS2 in VASP"], "why": "Our set-up doesn't run it."}, {"methods": ["r²SCAN-L in VASP"], "why": "Our set-up doesn't run it."}, {"methods": ["OFR2 in VASP"], "why": "Our set-up doesn't run it."}]}